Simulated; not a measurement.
{"formula": "SiC", "space_group": "F-43m", "property": "optical phonons", "units": {"highest phonon at Γ without LO–TO splitting": "cm⁻¹"}, "notes": ["A measured frequency includes anharmonicity, which a harmonic one leaves out, and a mode that the measurement doesn't see can lie higher.", "The starting structure is a measured one from the Crystallography Open Database, with 2 atoms in the primitive cell.", "A method without structure_from relaxed the crystal itself. Its time sums all of its runs on this crystal, with any search of magnetic orders. A method with structure_from starts from that ground state, whose runs its time leaves out, and so does one with relaxed_again_from, which then relaxes the crystal by its own method. Runs on elements and free atoms, which many crystals share, are mostly left out too. Machines differ, so like runs' times can differ severalfold. K-points are counted before symmetry."], "measured": [{"quantity": "highest zone-centre phonon that isn't an LO mode", "value": 795, "conditions": "by Raman spectroscopy, on a single crystal", "source": "Cheng et al., Nature Communications, 2022"}], "calculated": {"learned potentials": [{"method": "PET-MAD, harmonic, on a structure that the potential relaxed and DFT didn't", "program": "the learned potential PET-MAD", "relaxed_again_from": "r²SCAN", "calculation": "harmonic phonons in a learned potential", "values": {"highest phonon at Γ without LO–TO splitting": 755}, "minus_measured": {"highest phonon at Γ without LO–TO splitting": -40}, "vCPU_hours": 0.037, "longest_run": "phonopy, phonon spectrum and thermal properties from given force constants (2 atoms): 2 s on 4 vCPUs (AMD EPYC)"}, {"method": "PET-OMAD, harmonic, on a structure that the potential relaxed and DFT didn't", "program": "the learned potential PET-OMAD", "relaxed_again_from": "r²SCAN", "calculation": "harmonic phonons in a learned potential", "values": {"highest phonon at Γ without LO–TO splitting": 782}, "minus_measured": {"highest phonon at Γ without LO–TO splitting": -13}, "vCPU_hours": 0.026, "longest_run": "phonopy, phonon spectrum and thermal properties from given force constants (2 atoms): 2 s on 4 vCPUs (AMD EPYC)"}, {"method": "PET-OMat, harmonic, on a structure that the potential relaxed and DFT didn't", "program": "the learned potential PET-OMat", "relaxed_again_from": "r²SCAN", "calculation": "harmonic phonons in a learned potential", "values": {"highest phonon at Γ without LO–TO splitting": 777}, "minus_measured": {"highest phonon at Γ without LO–TO splitting": -18}, "vCPU_hours": 0.026, "longest_run": "phonopy, phonon spectrum and thermal properties from given force constants (2 atoms): 2 s on 4 vCPUs (AMD EPYC)"}], "the local density approximation": [{"method": "LDA", "program": "our DFT code", "structure_from": "LDA", "calculation": "lattice dynamics at Γ", "values": {"highest phonon at Γ without LO–TO splitting": 798}, "minus_measured": {"highest phonon at Γ without LO–TO splitting": 3}, "vCPU_hours": 0.0011, "longest_run": "Our DFT code, LDA DFPT Γ-point phonons with their ground state (2 atoms, 432 k-points): 1 s on 4 vCPUs (Intel Xeon)"}], "GGAs": [{"method": "AM05", "program": "VASP 6.6.1", "structure_from": "AM05", "calculation": "lattice dynamics at Γ", "values": {"highest phonon at Γ without LO–TO splitting": 788}, "minus_measured": {"highest phonon at Γ without LO–TO splitting": -7}}, {"method": "BLYP", "program": "our DFT code", "structure_from": "BLYP", "calculation": "lattice dynamics at Γ", "values": {"highest phonon at Γ without LO–TO splitting": 757}, "minus_measured": {"highest phonon at Γ without LO–TO splitting": -38}, "vCPU_hours": 0.0022, "longest_run": "Our DFT code, BLYP DFPT Γ-point phonons with their ground state (2 atoms, 432 k-points): 2 s on 4 vCPUs (Intel Xeon)"}, {"method": "PBE", "program": "our DFT code", "structure_from": "PBE", "calculation": "lattice dynamics at Γ", "values": {"highest phonon at Γ without LO–TO splitting": 775}, "minus_measured": {"highest phonon at Γ without LO–TO splitting": -20}, "vCPU_hours": 0.0011, "longest_run": "Our DFT code, PBE DFPT Γ-point phonons with their ground state (2 atoms, 432 k-points): 1 s on 4 vCPUs (AMD EPYC)"}, {"method": "PBEsol", "program": "our DFT code", "structure_from": "PBEsol", "calculation": "lattice dynamics at Γ", "values": {"highest phonon at Γ without LO–TO splitting": 787}, "minus_measured": {"highest phonon at Γ without LO–TO splitting": -8}, "vCPU_hours": 0.0011, "longest_run": "Our DFT code, PBEsol DFPT Γ-point phonons with their ground state (2 atoms, 432 k-points): 1 s on 4 vCPUs (Intel Xeon)"}, {"method": "revPBE", "program": "our DFT code", "structure_from": "revPBE", "calculation": "lattice dynamics at Γ", "values": {"highest phonon at Γ without LO–TO splitting": 769}, "minus_measured": {"highest phonon at Γ without LO–TO splitting": -26}, "vCPU_hours": 0.011, "longest_run": "Our DFT code, revPBE DFPT Γ-point phonons with their ground state (2 atoms, 432 k-points): 10 s on 4 vCPUs (Intel Xeon)"}, {"method": "RPBE", "program": "our DFT code", "structure_from": "RPBE", "calculation": "lattice dynamics at Γ", "values": {"highest phonon at Γ without LO–TO splitting": 766}, "minus_measured": {"highest phonon at Γ without LO–TO splitting": -29}, "vCPU_hours": 0.01, "longest_run": "Our DFT code, RPBE DFPT Γ-point phonons with their ground state (2 atoms, 432 k-points): 9 s on 4 vCPUs (Intel Xeon)"}], "GGAs with dispersion forces": [{"method": "BEEF-vdW", "program": "VASP 6.6.1", "structure_from": "BEEF-vdW", "calculation": "lattice dynamics at Γ", "values": {"highest phonon at Γ without LO–TO splitting": 779}, "minus_measured": {"highest phonon at Γ without LO–TO splitting": -16}}, {"method": "optB86b-vdW", "program": "VASP 6.6.1", "structure_from": "optB86b-vdW", "calculation": "lattice dynamics at Γ", "values": {"highest phonon at Γ without LO–TO splitting": 780}, "minus_measured": {"highest phonon at Γ without LO–TO splitting": -15}}, {"method": "optB88-vdW", "program": "VASP 6.6.1", "structure_from": "optB88-vdW", "calculation": "lattice dynamics at Γ", "values": {"highest phonon at Γ without LO–TO splitting": 774}, "minus_measured": {"highest phonon at Γ without LO–TO splitting": -21}}, {"method": "PBE+D3", "program": "our DFT code", "structure_from": "PBE+D3", "calculation": "lattice dynamics at Γ", "values": {"highest phonon at Γ without LO–TO splitting": 794}, "minus_measured": {"highest phonon at Γ without LO–TO splitting": -1}, "vCPU_hours": 0.0011, "longest_run": "Our DFT code, PBE+D3 DFPT Γ-point phonons with their ground state (2 atoms, 432 k-points): 1 s on 4 vCPUs (AMD EPYC)"}, {"method": "rev-vdW-DF2", "program": "VASP 6.6.1", "structure_from": "rev-vdW-DF2", "calculation": "lattice dynamics at Γ", "values": {"highest phonon at Γ without LO–TO splitting": 779}, "minus_measured": {"highest phonon at Γ without LO–TO splitting": -16}}, {"method": "revPBE+D3", "program": "our DFT code", "structure_from": "revPBE+D3", "calculation": "lattice dynamics at Γ", "values": {"highest phonon at Γ without LO–TO splitting": 807}, "minus_measured": {"highest phonon at Γ without LO–TO splitting": 12}, "vCPU_hours": 0.0022, "longest_run": "Our DFT code, revPBE+D3 DFPT Γ-point phonons with their ground state (2 atoms, 432 k-points): 2 s on 4 vCPUs (Intel Xeon)"}, {"method": "rVV10", "program": "VASP 6.6.1", "structure_from": "rVV10", "calculation": "lattice dynamics at Γ", "values": {"highest phonon at Γ without LO–TO splitting": 764}, "minus_measured": {"highest phonon at Γ without LO–TO splitting": -31}}, {"method": "vdW-DF-cx", "program": "VASP 6.6.1", "structure_from": "vdW-DF-cx", "calculation": "lattice dynamics at Γ", "values": {"highest phonon at Γ without LO–TO splitting": 783}, "minus_measured": {"highest phonon at Γ without LO–TO splitting": -12}}, {"method": "vdW-DF2", "program": "VASP 6.6.1", "structure_from": "vdW-DF2", "calculation": "lattice dynamics at Γ", "values": {"highest phonon at Γ without LO–TO splitting": 749}, "minus_measured": {"highest phonon at Γ without LO–TO splitting": -46}}, {"method": "vdW-DF3-opt2", "program": "VASP 6.6.1", "structure_from": "vdW-DF3-opt2", "calculation": "lattice dynamics at Γ", "values": {"highest phonon at Γ without LO–TO splitting": 781}, "minus_measured": {"highest phonon at Γ without LO–TO splitting": -14}}], "meta-GGAs": [{"method": "LAK", "program": "VASP 6.6.1", "structure_from": "LAK", "calculation": "lattice dynamics at Γ", "values": {"highest phonon at Γ without LO–TO splitting": 801}, "minus_measured": {"highest phonon at Γ without LO–TO splitting": 6}}, {"method": "MS2", "program": "VASP 6.6.1", "structure_from": "MS2", "calculation": "lattice dynamics at Γ", "values": {"highest phonon at Γ without LO–TO splitting": 811}, "minus_measured": {"highest phonon at Γ without LO–TO splitting": 16}}, {"method": "OFR2", "program": "VASP 6.6.1", "structure_from": "OFR2", "calculation": "lattice dynamics at Γ", "values": {"highest phonon at Γ without LO–TO splitting": 785}, "minus_measured": {"highest phonon at Γ without LO–TO splitting": -10}}, {"method": "revTPSS", "program": "VASP 6.6.1", "structure_from": "revTPSS", "calculation": "lattice dynamics at Γ", "values": {"highest phonon at Γ without LO–TO splitting": 785}, "minus_measured": {"highest phonon at Γ without LO–TO splitting": -10}}, {"method": "r²SCAN", "program": "our DFT code", "structure_from": "r²SCAN", "calculation": "lattice dynamics at Γ", "values": {"highest phonon at Γ without LO–TO splitting": 799}, "minus_measured": {"highest phonon at Γ without LO–TO splitting": 4}, "vCPU_hours": 0.0089, "longest_run": "Our DFT code, r²SCAN DFPT Γ-point phonons with their ground state (2 atoms, 432 k-points): 8 s on 4 vCPUs (Intel Xeon)"}, {"method": "r²SCAN+D3", "program": "our DFT code", "structure_from": "r²SCAN+D3", "calculation": "lattice dynamics at Γ", "values": {"highest phonon at Γ without LO–TO splitting": 807}, "minus_measured": {"highest phonon at Γ without LO–TO splitting": 12}, "vCPU_hours": 0.0022, "longest_run": "Our DFT code, r²SCAN+D3 DFPT Γ-point phonons with their ground state (2 atoms, 432 k-points): 2 s on 4 vCPUs (Intel Xeon)"}, {"method": "r²SCAN+D4", "program": "our DFT code", "structure_from": "r²SCAN+D4", "calculation": "lattice dynamics at Γ", "values": {"highest phonon at Γ without LO–TO splitting": 805}, "minus_measured": {"highest phonon at Γ without LO–TO splitting": 10}, "vCPU_hours": 0.0044, "longest_run": "Our DFT code, r²SCAN+D4 finite-difference Γ-point phonons with their ground state (2 atoms, 432 k-points): 4 s on 4 vCPUs (Intel Xeon)"}, {"method": "r²SCAN+rVV10", "program": "our DFT code", "structure_from": "r²SCAN+rVV10", "calculation": "lattice dynamics at Γ", "values": {"highest phonon at Γ without LO–TO splitting": 801}, "minus_measured": {"highest phonon at Γ without LO–TO splitting": 6}, "vCPU_hours": 0.0078, "longest_run": "Our DFT code, r²SCAN+rVV10 finite-difference Γ-point phonons with their ground state (2 atoms, 432 k-points): 7 s on 4 vCPUs (Intel Xeon)"}, {"method": "r²SCAN-L", "program": "VASP 6.6.1", "structure_from": "r²SCAN-L", "calculation": "lattice dynamics at Γ", "values": {"highest phonon at Γ without LO–TO splitting": 787}, "minus_measured": {"highest phonon at Γ without LO–TO splitting": -8}}, {"method": "SCAN", "program": "VASP 6.6.1", "structure_from": "SCAN", "calculation": "lattice dynamics at Γ", "values": {"highest phonon at Γ without LO–TO splitting": 798}, "minus_measured": {"highest phonon at Γ without LO–TO splitting": 3}}], "hybrid functionals": [{"method": "B3LYP", "program": "our DFT code", "structure_from": "B3LYP", "calculation": "lattice dynamics at Γ", "values": {"highest phonon at Γ without LO–TO splitting": 793}, "minus_measured": {"highest phonon at Γ without LO–TO splitting": -2}, "vCPU_hours": 0.044, "longest_run": "Our DFT code, B3LYP DFPT Γ-point phonons with their ground state (2 atoms, 432 k-points): 10 s on 16 vCPUs (Intel Xeon)"}, {"method": "HSE06", "program": "our DFT code", "structure_from": "HSE06", "calculation": "lattice dynamics at Γ", "values": {"highest phonon at Γ without LO–TO splitting": 810}, "minus_measured": {"highest phonon at Γ without LO–TO splitting": 15}, "vCPU_hours": 0.031, "longest_run": "Our DFT code, HSE06 DFPT Γ-point phonons with their ground state (2 atoms, 432 k-points): 7 s on 16 vCPUs (Intel Xeon)"}, {"method": "HSE06+D3", "program": "our DFT code", "structure_from": "HSE06+D3", "calculation": "lattice dynamics at Γ", "values": {"highest phonon at Γ without LO–TO splitting": 831}, "minus_measured": {"highest phonon at Γ without LO–TO splitting": 36}, "vCPU_hours": 0.04, "longest_run": "Our DFT code, HSE06+D3 DFPT Γ-point phonons with their ground state (2 atoms, 432 k-points): 9 s on 16 vCPUs (Intel Xeon)"}, {"method": "HSEsol", "program": "our DFT code", "structure_from": "HSEsol", "calculation": "lattice dynamics at Γ", "values": {"highest phonon at Γ without LO–TO splitting": 818}, "minus_measured": {"highest phonon at Γ without LO–TO splitting": 23}, "vCPU_hours": 0.044, "longest_run": "Our DFT code, HSEsol DFPT Γ-point phonons with their ground state (2 atoms, 432 k-points): 10 s on 16 vCPUs (Intel Xeon)"}, {"method": "PBE0", "program": "our DFT code", "structure_from": "PBE0", "calculation": "lattice dynamics at Γ", "values": {"highest phonon at Γ without LO–TO splitting": 811}, "minus_measured": {"highest phonon at Γ without LO–TO splitting": 16}, "vCPU_hours": 0.04, "longest_run": "Our DFT code, PBE0 DFPT Γ-point phonons with their ground state (2 atoms, 432 k-points): 9 s on 16 vCPUs (Intel Xeon)"}, {"method": "r²SCAN0", "program": "our DFT code", "structure_from": "r²SCAN0", "calculation": "lattice dynamics at Γ", "values": {"highest phonon at Γ without LO–TO splitting": 822}, "minus_measured": {"highest phonon at Γ without LO–TO splitting": 27}, "vCPU_hours": 0.049, "longest_run": "Our DFT code, r²SCAN0 DFPT Γ-point phonons with their ground state (2 atoms, 432 k-points): 11 s on 16 vCPUs (Intel Xeon)"}, {"method": "r²SCANh", "program": "our DFT code", "structure_from": "r²SCANh", "calculation": "lattice dynamics at Γ", "values": {"highest phonon at Γ without LO–TO splitting": 808}, "minus_measured": {"highest phonon at Γ without LO–TO splitting": 13}, "vCPU_hours": 0.044, "longest_run": "Our DFT code, r²SCANh DFPT Γ-point phonons with their ground state (2 atoms, 432 k-points): 10 s on 16 vCPUs (Intel Xeon)"}]}}